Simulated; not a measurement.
{"formula": "GdFe3(BO3)4", "space_group": "R32", "property": "cell", "units": {"volume": "Å³ per atom", "a": "Å", "c": "Å"}, "notes": ["The measured volume is a single paper's, mostly at room temperature, and other papers' can differ from it by 1 or 2%.", "A calculated cell leaves out zero-point and thermal expansion, unless its method names them.", "The starting structure is a measured one from the Crystallography Open Database, with 20 atoms in the primitive cell.", "The ground states with a U are in r²SCAN+U (U = 2.5 eV on Fe) and PBE+U (U = 3.5 eV on Fe).", "Each ground state has the lowest of a few collinear magnetic orders, which needn't be the real crystal's.", "A method without structure_from relaxed the crystal itself. Its time sums all of its runs on this crystal, with any search of magnetic orders. A method with structure_from starts from that ground state, whose runs its time leaves out, and so does one with relaxed_again_from, which then relaxes the crystal by its own method. Runs on elements and free atoms, which many crystals share, are mostly left out too. Machines differ, so like runs' times can differ severalfold. K-points are counted before symmetry."], "measured": [{"quantity": "volume", "value": 9.87, "conditions": "at 297 K", "source": "Klimin et al., Acta Crystallographica B, 2005; COD 2100206"}, {"quantity": "a", "value": 9.52, "conditions": "at 297 K", "source": "Klimin et al., Acta Crystallographica B, 2005; COD 2100206"}, {"quantity": "c", "value": 7.544, "conditions": "at 297 K", "source": "Klimin et al., Acta Crystallographica B, 2005; COD 2100206"}], "calculated": {"the local density approximation": [{"method": "LDA", "program": "our DFT code", "values": {"volume": 9.6, "a": 9.467, "c": 7.424}, "minus_measured": {"volume": -0.27, "a": -0.053, "c": -0.12}, "volume_above_measured_percent": -2.7, "magnetic_order": "antiferromagnetic", "vCPU_hours": 0.92, "longest_run": "Our DFT code, LDA single point with band energies (40 atoms, 5×5×5 k-mesh, bands at 18 k-points, spin-polarised): 51 s on 16 vCPUs (Intel Xeon)"}], "GGAs": [{"method": "AM05", "program": "VASP 6.6.1", "values": {"volume": 10.0, "a": 9.562, "c": 7.579}, "minus_measured": {"volume": 0.13, "a": 0.042, "c": 0.035}, "volume_above_measured_percent": 1.4, "magnetic_order": "antiferromagnetic"}, {"method": "BLYP", "program": "our DFT code", "values": {"volume": 10.6, "a": 9.703, "c": 7.8}, "minus_measured": {"volume": 0.73, "a": 0.183, "c": 0.256}, "volume_above_measured_percent": 7.4, "magnetic_order": "antiferromagnetic", "vCPU_hours": 1.0, "longest_run": "Our DFT code, BLYP single point with band energies (40 atoms, 108 k-points, bands at 61 k-points, spin-polarised): 55 s on 16 vCPUs (AMD EPYC)"}, {"method": "PBE", "program": "VASP 6.6.1", "values": {"volume": 10.31, "a": 9.638, "c": 7.692}, "minus_measured": {"volume": 0.44, "a": 0.118, "c": 0.148}, "volume_above_measured_percent": 4.5, "magnetic_order": "antiferromagnetic"}, {"method": "PBE", "program": "our DFT code", "values": {"volume": 10.32, "a": 9.639, "c": 7.692}, "minus_measured": {"volume": 0.45, "a": 0.119, "c": 0.148}, "volume_above_measured_percent": 4.5, "magnetic_order": "antiferromagnetic", "vCPU_hours": 1.3, "longest_run": "Our DFT code, PBE single point with band energies (40 atoms, 108 k-points, bands at 48 k-points, spin-polarised): 76 s on 16 vCPUs (AMD EPYC)"}, {"method": "PBEsol", "program": "our DFT code", "values": {"volume": 9.95, "a": 9.556, "c": 7.546}, "minus_measured": {"volume": 0.08, "a": 0.036, "c": 0.002}, "volume_above_measured_percent": 0.8, "magnetic_order": "antiferromagnetic", "vCPU_hours": 1.0, "longest_run": "Our DFT code, PBEsol single point with band energies (40 atoms, 108 k-points, bands at 47 k-points, spin-polarised): 63 s on 16 vCPUs (AMD EPYC)"}, {"method": "PBEsol", "program": "VASP 6.6.1", "values": {"volume": 9.95, "a": 9.556, "c": 7.545}, "minus_measured": {"volume": 0.08, "a": 0.036, "c": 0.001}, "volume_above_measured_percent": 0.8, "magnetic_order": "antiferromagnetic"}, {"method": "revPBE", "program": "our DFT code", "values": {"volume": 10.55, "a": 9.693, "c": 7.782}, "minus_measured": {"volume": 0.68, "a": 0.173, "c": 0.238}, "volume_above_measured_percent": 6.9, "magnetic_order": "antiferromagnetic", "vCPU_hours": 1.0, "longest_run": "Our DFT code, revPBE single point with band energies (40 atoms, 108 k-points, bands at 43 k-points, spin-polarised): 46 s on 16 vCPUs (AMD EPYC)"}, {"method": "RPBE", "program": "our DFT code", "values": {"volume": 10.64, "a": 9.712, "c": 7.814}, "minus_measured": {"volume": 0.77, "a": 0.192, "c": 0.27}, "volume_above_measured_percent": 7.8, "magnetic_order": "antiferromagnetic", "vCPU_hours": 1.1, "longest_run": "Our DFT code, RPBE single point with band energies (40 atoms, 108 k-points, bands at 37 k-points, spin-polarised): 48 s on 16 vCPUs (AMD EPYC)"}], "GGAs with dispersion forces": [{"method": "BEEF-vdW", "program": "VASP 6.6.1", "values": {"volume": 10.43, "a": 9.669, "c": 7.731}, "minus_measured": {"volume": 0.56, "a": 0.149, "c": 0.187}, "volume_above_measured_percent": 5.7, "magnetic_order": "antiferromagnetic"}, {"method": "optB86b-vdW", "program": "VASP 6.6.1", "values": {"volume": 10.09, "a": 9.606, "c": 7.578}, "minus_measured": {"volume": 0.22, "a": 0.086, "c": 0.034}, "volume_above_measured_percent": 2.3, "magnetic_order": "antiferromagnetic"}, {"method": "optB88-vdW", "program": "VASP 6.6.1", "values": {"volume": 10.18, "a": 9.623, "c": 7.615}, "minus_measured": {"volume": 0.31, "a": 0.103, "c": 0.071}, "volume_above_measured_percent": 3.1, "magnetic_order": "antiferromagnetic"}, {"method": "PBE+D3", "program": "our DFT code", "caution": "Some of these results are doubtful; see the notes after them.", "values": {"volume": 10.15, "a": 9.61, "c": 7.617}, "minus_measured": {"volume": 0.28, "a": 0.09, "c": 0.073}, "volume_above_measured_percent": 2.9, "magnetic_order": "antiferromagnetic", "vCPU_hours": 1.2, "longest_run": "Our DFT code, PBE+D3 single point with band energies (40 atoms, 108 k-points, bands at 48 k-points, spin-polarised): 58 s on 16 vCPUs (Intel Xeon)", "notes_on_the_results": {"notes": ["D3's coefficients change steeply with this crystal's size, which may have given it a false cell, energy, modulus or magnetic order."]}}, {"method": "rev-vdW-DF2", "program": "VASP 6.6.1", "values": {"volume": 10.12, "a": 9.61, "c": 7.595}, "minus_measured": {"volume": 0.25, "a": 0.09, "c": 0.051}, "volume_above_measured_percent": 2.6, "magnetic_order": "antiferromagnetic"}, {"method": "revPBE+D3", "program": "our DFT code", "caution": "Some of these results are doubtful; see the notes after them.", "values": {"volume": 10.21, "a": 9.634, "c": 7.621}, "minus_measured": {"volume": 0.34, "a": 0.114, "c": 0.077}, "volume_above_measured_percent": 3.5, "magnetic_order": "antiferromagnetic", "vCPU_hours": 0.96, "longest_run": "Our DFT code, revPBE+D3 single point with band energies (40 atoms, 108 k-points, bands at 37 k-points, spin-polarised): 58 s on 16 vCPUs (AMD EPYC)", "notes_on_the_results": {"notes": ["D3's coefficients change steeply with this crystal's size, which may have given it a false cell, energy, modulus or magnetic order."]}}, {"method": "rVV10", "program": "VASP 6.6.1", "values": {"volume": 10.34, "a": 9.665, "c": 7.67}, "minus_measured": {"volume": 0.47, "a": 0.145, "c": 0.126}, "volume_above_measured_percent": 4.8, "magnetic_order": "antiferromagnetic"}, {"method": "vdW-DF-cx", "program": "VASP 6.6.1", "values": {"volume": 10.02, "a": 9.592, "c": 7.549}, "minus_measured": {"volume": 0.15, "a": 0.072, "c": 0.005}, "volume_above_measured_percent": 1.6, "magnetic_order": "antiferromagnetic"}, {"method": "vdW-DF2", "program": "VASP 6.6.1", "values": {"volume": 10.72, "a": 9.749, "c": 7.817}, "minus_measured": {"volume": 0.85, "a": 0.229, "c": 0.273}, "volume_above_measured_percent": 8.7, "magnetic_order": "antiferromagnetic"}, {"method": "vdW-DF3-opt2", "program": "VASP 6.6.1", "values": {"volume": 10.07, "a": 9.598, "c": 7.575}, "minus_measured": {"volume": 0.2, "a": 0.078, "c": 0.031}, "volume_above_measured_percent": 2.1, "magnetic_order": "antiferromagnetic"}], "meta-GGAs": [{"method": "LAK", "program": "VASP 6.6.1", "values": {"volume": 10.23, "a": 9.61, "c": 7.674}, "minus_measured": {"volume": 0.36, "a": 0.09, "c": 0.13}, "volume_above_measured_percent": 3.6, "magnetic_order": "antiferromagnetic"}, {"method": "r²SCAN", "program": "our DFT code", "values": {"volume": 10.03, "a": 9.57, "c": 7.585}, "minus_measured": {"volume": 0.16, "a": 0.05, "c": 0.041}, "volume_above_measured_percent": 1.6, "magnetic_order": "antiferromagnetic", "vCPU_hours": 0.99, "longest_run": "Our DFT code, r²SCAN single point with band energies (40 atoms, 108 k-points, bands at 43 k-points, spin-polarised): 40 s on 16 vCPUs (AMD EPYC)"}, {"method": "r²SCAN", "program": "VASP 6.6.1", "values": {"volume": 10.01, "a": 9.565, "c": 7.582}, "minus_measured": {"volume": 0.14, "a": 0.045, "c": 0.038}, "volume_above_measured_percent": 1.5, "magnetic_order": "antiferromagnetic"}, {"method": "r²SCAN+D3", "program": "our DFT code", "values": {"volume": 9.96, "a": 9.557, "c": 7.555}, "minus_measured": {"volume": 0.09, "a": 0.037, "c": 0.011}, "volume_above_measured_percent": 0.9, "magnetic_order": "antiferromagnetic", "vCPU_hours": 1.1, "longest_run": "Our DFT code, r²SCAN+D3 single point with band energies (40 atoms, 108 k-points, bands at 27 k-points, spin-polarised): 50 s on 16 vCPUs (Intel Xeon)"}, {"method": "r²SCAN+D4", "program": "our DFT code", "values": {"volume": 9.96, "a": 9.556, "c": 7.556}, "minus_measured": {"volume": 0.09, "a": 0.036, "c": 0.012}, "volume_above_measured_percent": 0.9, "magnetic_order": "antiferromagnetic", "vCPU_hours": 1.2, "longest_run": "Our DFT code, r²SCAN+D4 single point with band energies (40 atoms, 108 k-points, bands at 43 k-points, spin-polarised): 67 s on 16 vCPUs (Intel Xeon)"}, {"method": "r²SCAN+rVV10", "program": "our DFT code", "values": {"volume": 9.94, "a": 9.557, "c": 7.542}, "minus_measured": {"volume": 0.07, "a": 0.037, "c": -0.002}, "volume_above_measured_percent": 0.8, "magnetic_order": "antiferromagnetic", "vCPU_hours": 1.1, "longest_run": "Our DFT code, r²SCAN+rVV10 single point with band energies (40 atoms, 108 k-points, bands at 43 k-points, spin-polarised): 72 s on 16 vCPUs (Intel Xeon)"}], "functionals with a Hubbard U": [{"method": "PBE+U", "program": "our DFT code", "values": {"volume": 10.38, "a": 9.655, "c": 7.712}, "minus_measured": {"volume": 0.51, "a": 0.135, "c": 0.168}, "volume_above_measured_percent": 5.1, "magnetic_order": "antiferromagnetic", "vCPU_hours": 0.98, "longest_run": "Our DFT code, PBE+U single point with band energies (40 atoms, 108 k-points, bands at 43 k-points, spin-polarised): 69 s on 16 vCPUs (Intel Xeon)"}, {"method": "r²SCAN+U", "program": "our DFT code", "values": {"volume": 10.06, "a": 9.578, "c": 7.6}, "minus_measured": {"volume": 0.19, "a": 0.058, "c": 0.056}, "volume_above_measured_percent": 2.0, "magnetic_order": "antiferromagnetic", "vCPU_hours": 1.3, "longest_run": "Our DFT code, r²SCAN+U single point with band energies (40 atoms, 108 k-points, bands at 43 k-points, spin-polarised): 58 s on 16 vCPUs (AMD EPYC)"}, {"method": "r²SCAN+U, at 300 K with vibrations", "program": "Our DFT code; the learned potential PET-OMat; the learned potential PET-MAD", "structure_from": "r²SCAN+U", "calculation": "quasi-harmonic phonons", "magnetic_order_of_its_ground_state": "antiferromagnetic", "caution": "Some of these results are doubtful; see the notes after them.", "values": {"volume": 10.15}, "details": {"volume": "and 10.06 without them"}, "minus_measured": {"volume": 0.28}, "vCPU_hours": 73, "longest_run": "Our DFT code, r²SCAN+U single point (80 atoms, 24 k-points, spin-polarised): 4.4 min on 16 vCPUs (Intel Xeon)", "notes_on_the_results": {"notes": ["In DFT the crystal is stable at the wavevectors that were calculated, at the volume that it has at rest. But in the learned potential PET-OMat, which relaxes the structure in place of DFT, the crystal has an imaginary mode of 50i cm⁻¹ at rest or under a slight strain."]}}], "hybrid functionals": [{"method": "B3LYP", "program": "our DFT code", "values": {"volume": 10.25, "a": 9.608, "c": 7.696}, "minus_measured": {"volume": 0.38, "a": 0.088, "c": 0.152}, "volume_above_measured_percent": 3.9, "magnetic_order": "antiferromagnetic", "vCPU_hours": 6.4, "longest_run": "Our DFT code, B3LYP single point (40 atoms, 16 k-points, spin-polarised): 5.3 min on 16 vCPUs (Intel Xeon)"}, {"method": "HSE06", "program": "our DFT code", "values": {"volume": 10.02, "a": 9.551, "c": 7.61}, "minus_measured": {"volume": 0.15, "a": 0.031, "c": 0.066}, "volume_above_measured_percent": 1.5, "magnetic_order": "antiferromagnetic", "vCPU_hours": 4.7, "longest_run": "Our DFT code, HSE06 single point (40 atoms, 16 k-points, spin-polarised): 3.0 min on 16 vCPUs (AMD EPYC)"}, {"method": "HSE06+D3", "program": "our DFT code", "values": {"volume": 9.87, "a": 9.523, "c": 7.544}, "minus_measured": {"volume": 0.0, "a": 0.003, "c": 0.0}, "volume_above_measured_percent": 0.1, "magnetic_order": "antiferromagnetic", "vCPU_hours": 5.1, "longest_run": "Our DFT code, HSE06+D3 single point (40 atoms, 16 k-points, spin-polarised): 4.1 min on 16 vCPUs (AMD EPYC)"}, {"method": "HSEsol", "program": "our DFT code", "values": {"volume": 9.79, "a": 9.5, "c": 7.515}, "minus_measured": {"volume": -0.08, "a": -0.02, "c": -0.029}, "volume_above_measured_percent": -0.8, "magnetic_order": "antiferromagnetic", "vCPU_hours": 17, "longest_run": "Our DFT code, HSEsol relaxation (40 atoms, 16 k-points, spin-polarised, 5 steps): 22 min on 16 vCPUs (Intel Xeon)"}, {"method": "PBE0", "program": "our DFT code", "values": {"volume": 10.02, "a": 9.551, "c": 7.607}, "minus_measured": {"volume": 0.15, "a": 0.031, "c": 0.063}, "volume_above_measured_percent": 1.5, "magnetic_order": "antiferromagnetic", "vCPU_hours": 6.3, "longest_run": "Our DFT code, PBE0 single point (40 atoms, 16 k-points, spin-polarised): 6.1 min on 16 vCPUs (Intel Xeon)"}, {"method": "r²SCAN0", "program": "our DFT code", "values": {"volume": 9.87, "a": 9.517, "c": 7.553}, "minus_measured": {"volume": 0.0, "a": -0.003, "c": 0.009}, "volume_above_measured_percent": 0.0, "magnetic_order": "antiferromagnetic", "vCPU_hours": 8.2, "longest_run": "Our DFT code, r²SCAN0 single point (40 atoms, 16 k-points, spin-polarised): 7.5 min on 16 vCPUs (Intel Xeon)"}, {"method": "r²SCANh", "program": "our DFT code", "values": {"volume": 9.96, "a": 9.547, "c": 7.571}, "minus_measured": {"volume": 0.09, "a": 0.027, "c": 0.027}, "volume_above_measured_percent": 0.9, "magnetic_order": "antiferromagnetic", "vCPU_hours": 5.2, "longest_run": "Our DFT code, r²SCANh single point (40 atoms, 16 k-points, spin-polarised): 4.4 min on 16 vCPUs (AMD EPYC)"}]}, "without_a_value": [{"methods": ["SCAN in VASP"], "why": "Our set-up doesn't run it."}, {"methods": ["r²SCAN in ABINIT"], "why": "It gave no result. The electrons did not reach self-consistency."}, {"methods": ["revTPSS in VASP"], "why": "Our set-up doesn't run it."}, {"methods": ["MS2 in VASP"], "why": "Our set-up doesn't run it."}, {"methods": ["r²SCAN-L in VASP"], "why": "Our set-up doesn't run it."}, {"methods": ["OFR2 in VASP"], "why": "Our set-up doesn't run it."}, {"methods": ["AFQMC on the volume"], "why": "Our set-up doesn't run it: AFQMC isn't set up for Gd, for want of an atomic dataset with which its Hartree–Fock and RPA parts are known to be sound."}]}